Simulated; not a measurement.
{"formula": "Sn2S3", "space_group": "Pnma", "property": "formation and cohesive energy", "units": {"formation energy": "eV per atom", "cohesive energy": "eV per atom"}, "notes": ["A measured enthalpy of formation is usually for about 298 K, and from the elements in their standard states. It includes zero-point motion and the heat that the compound and its elements take up from 0 K, which a calculated formation energy leaves out.", "The measured volume is a single paper's, mostly at room temperature, and other papers' can differ from it by 1 or 2%.", "The starting structure is a measured one from the Crystallography Open Database, with 20 atoms in the primitive cell.", "A method without structure_from relaxed the crystal itself. Its time sums all of its runs on this crystal, with any search of magnetic orders. A method with structure_from starts from that ground state, whose runs its time leaves out, and so does one with relaxed_again_from, which then relaxes the crystal by its own method. Runs on elements and free atoms, which many crystals share, are mostly left out too. Machines differ, so like runs' times can differ severalfold. K-points are counted before symmetry."], "caution": "Some of these results are doubtful; see the notes after them.", "measured": [{"quantity": "enthalpy of formation", "value": -0.527, "conditions": "at 298 K, by Knudsen effusion, taken here to be of the form with space group Pnma", "source": "Wiedemeier and Csillag, Zeitschrift für Anorganische und Allgemeine Chemie, 1980"}, {"quantity": "cohesive energy", "value": 3.5, "conditions": "as an enthalpy, which we made from the first enthalpy of formation above and the elements' measured enthalpies of atomisation at 298 K", "source": "for the elements, Cox et al., CODATA Key Values for Thermodynamics, 1989", "remark": "Vibrations, and the free atoms' spin–orbit coupling, usually put such a value below the cohesive energy that is calculated without them, most of all with light or with heavy elements."}], "calculated": {"learned potentials": [{"method": "MACE-MPA-0 (a learned potential that was trained on PBE), at its own relaxed structure and not DFT's", "program": "UPET 0.3.1; MACE 0.3.16; ASE 3.30", "values": {"formation energy": -0.407}, "minus_measured": {"formation energy": 0.12}, "vCPU_hours": 0.41, "longest_run": "The learned potentials MACE-MPA-0, PET-MAD, PET-OMat and PET-OMATPES, relaxation in each (32 atoms): 1.9 min on 4 vCPUs (AMD EPYC)", "time_is_shared_with": ["PET-MAD", "PET-OMATPES", "PET-OMat"]}, {"method": "PET-MAD (a learned potential that was trained on r²SCAN), at its own relaxed structure and not DFT's", "program": "UPET 0.3.1; MACE 0.3.16; ASE 3.30", "values": {"formation energy": -0.485}, "minus_measured": {"formation energy": 0.042}, "vCPU_hours": 0.41, "longest_run": "The learned potentials MACE-MPA-0, PET-MAD, PET-OMat and PET-OMATPES, relaxation in each (32 atoms): 1.9 min on 4 vCPUs (AMD EPYC)", "time_is_shared_with": ["PET-OMATPES", "PET-OMat", "MACE-MPA-0"]}, {"method": "PET-OMat (a learned potential that was trained on PBE), at its own relaxed structure and not DFT's", "program": "UPET 0.3.1; MACE 0.3.16; ASE 3.30", "values": {"formation energy": -0.401}, "minus_measured": {"formation energy": 0.126}, "vCPU_hours": 0.41, "longest_run": "The learned potentials MACE-MPA-0, PET-MAD, PET-OMat and PET-OMATPES, relaxation in each (32 atoms): 1.9 min on 4 vCPUs (AMD EPYC)", "time_is_shared_with": ["PET-MAD", "PET-OMATPES", "MACE-MPA-0"]}, {"method": "PET-OMATPES (a learned potential that was trained on r²SCAN), at its own relaxed structure and not DFT's", "program": "UPET 0.3.1; MACE 0.3.16; ASE 3.30", "values": {"formation energy": -0.474}, "minus_measured": {"formation energy": 0.053}, "vCPU_hours": 0.41, "longest_run": "The learned potentials MACE-MPA-0, PET-MAD, PET-OMat and PET-OMATPES, relaxation in each (32 atoms): 1.9 min on 4 vCPUs (AMD EPYC)", "time_is_shared_with": ["PET-MAD", "PET-OMat", "MACE-MPA-0"]}], "the local density approximation": [{"method": "LDA", "program": "our DFT code", "notes": ["Its PAW files were made for PBE, and in tests two programs' LDA formation energies typically differed by 0.01 eV per atom, and by 0.02 in oxides."], "values": {"formation energy": -0.459}, "minus_measured": {"formation energy": 0.068}, "volume_above_measured_percent": -5.8, "vCPU_hours": 0.3, "longest_run": "Our DFT code, LDA single point with band energies (20 atoms, 60 k-points, bands at 27 k-points): 26 s on 4 vCPUs (Intel Xeon)"}], "GGAs": [{"method": "BLYP", "program": "our DFT code", "caution": "Some of these results are doubtful; see the notes after them.", "values": {"formation energy": -0.362}, "minus_measured": {"formation energy": 0.165}, "volume_above_measured_percent": 69.0, "vCPU_hours": 0.51, "longest_run": "Our DFT code, BLYP relaxation (20 atoms, 42 k-points, 26 steps): 57 s on 16 vCPUs (AMD EPYC)"}, {"method": "PBE", "program": "VASP 6.6.1", "values": {"formation energy": -0.405}, "minus_measured": {"formation energy": 0.122}, "volume_above_measured_percent": 9.3}, {"method": "PBE", "program": "our DFT code", "values": {"formation energy": -0.41}, "minus_measured": {"formation energy": 0.117}, "volume_above_measured_percent": 9.5, "vCPU_hours": 0.24, "longest_run": "Our DFT code, PBE single point (20 atoms, 20 k-points, spin-polarised): 33 s on 4 vCPUs (Intel Xeon)"}, {"method": "PBEsol", "program": "our DFT code", "values": {"formation energy": -0.446}, "minus_measured": {"formation energy": 0.081}, "volume_above_measured_percent": -1.8, "vCPU_hours": 0.22, "longest_run": "Our DFT code, PBEsol single point with band energies (20 atoms, 48 k-points, bands at 32 k-points): 27 s on 4 vCPUs (Intel Xeon)"}, {"method": "PBEsol", "program": "VASP 6.6.1", "values": {"formation energy": -0.441}, "minus_measured": {"formation energy": 0.086}, "volume_above_measured_percent": -1.8}, {"method": "revPBE", "program": "our DFT code", "caution": "Some of these results are doubtful; see the notes after them.", "values": {"formation energy": -0.368}, "minus_measured": {"formation energy": 0.159}, "volume_above_measured_percent": 64.8, "vCPU_hours": 0.34, "longest_run": "Our DFT code, revPBE single point (20 atoms, 20 k-points, spin-polarised): 36 s on 4 vCPUs (Intel Xeon)"}, {"method": "RPBE", "program": "our DFT code", "caution": "Some of these results are doubtful; see the notes after them.", "values": {"formation energy": -0.37}, "minus_measured": {"formation energy": 0.157}, "volume_above_measured_percent": 56.9, "vCPU_hours": 0.38, "longest_run": "Our DFT code, RPBE single point (20 atoms, 20 k-points, spin-polarised): 35 s on 4 vCPUs (Intel Xeon)"}], "GGAs with dispersion forces": [{"method": "BEEF-vdW", "program": "VASP 6.6.1", "values": {"formation energy": -0.437}, "minus_measured": {"formation energy": 0.09}, "volume_above_measured_percent": 11.8}, {"method": "optB86b-vdW", "program": "VASP 6.6.1", "values": {"formation energy": -0.486}, "minus_measured": {"formation energy": 0.041}, "volume_above_measured_percent": 0.8}, {"method": "optB88-vdW", "program": "VASP 6.6.1", "values": {"formation energy": -0.494}, "minus_measured": {"formation energy": 0.033}, "volume_above_measured_percent": 3.8}, {"method": "PBE+D3", "program": "our DFT code", "values": {"formation energy": -0.479}, "minus_measured": {"formation energy": 0.048}, "volume_above_measured_percent": -1.6, "vCPU_hours": 0.38, "longest_run": "Our DFT code, PBE+D3 single point with band energies (20 atoms, 48 k-points, bands at 88 k-points): 37 s on 16 vCPUs (Intel Xeon)"}, {"method": "rev-vdW-DF2", "program": "VASP 6.6.1", "values": {"formation energy": -0.486}, "minus_measured": {"formation energy": 0.041}, "volume_above_measured_percent": 1.4}, {"method": "revPBE+D3", "program": "our DFT code", "values": {"formation energy": -0.513}, "minus_measured": {"formation energy": 0.014}, "volume_above_measured_percent": -4.9, "vCPU_hours": 0.36, "longest_run": "Our DFT code, revPBE+D3 single point (20 atoms, 20 k-points, spin-polarised): 36 s on 4 vCPUs (Intel Xeon)"}, {"method": "rVV10", "program": "VASP 6.6.1", "values": {"formation energy": -0.47}, "minus_measured": {"formation energy": 0.057}, "volume_above_measured_percent": 4.9}, {"method": "vdW-DF-cx", "program": "VASP 6.6.1", "values": {"formation energy": -0.479}, "minus_measured": {"formation energy": 0.048}, "volume_above_measured_percent": -1.7}, {"method": "vdW-DF2", "program": "VASP 6.6.1", "values": {"formation energy": -0.456}, "minus_measured": {"formation energy": 0.071}, "volume_above_measured_percent": 16.9}, {"method": "vdW-DF3-opt2", "program": "VASP 6.6.1", "values": {"formation energy": -0.485}, "minus_measured": {"formation energy": 0.042}, "volume_above_measured_percent": 0.3}, {"method": "BEEF-vdW, with its ensemble's spread", "program": "VASP 6.6.1", "relaxed_again_from": "r²SCAN+rVV10", "uncertainty_of_the_calculation": {"formation energy": 0.06}, "values": {"formation energy": -0.437}, "minus_measured": {"formation energy": 0.09}}], "meta-GGAs": [{"method": "LAK", "program": "VASP 6.6.1", "values": {"formation energy": -0.491}, "minus_measured": {"formation energy": 0.036}, "volume_above_measured_percent": 13.3}, {"method": "MS2", "program": "VASP 6.6.1", "values": {"formation energy": -0.462}, "minus_measured": {"formation energy": 0.065}, "volume_above_measured_percent": 4.0}, {"method": "OFR2", "program": "VASP 6.6.1", "notes": ["In our tests this functional took one or more elements, which it isn't run on, to energies that seem too low by over 0.1 eV per atom. A compound could do the same."], "values": {"formation energy": -0.471}, "minus_measured": {"formation energy": 0.056}, "volume_above_measured_percent": 1.4}, {"method": "r²SCAN", "program": "our DFT code", "values": {"formation energy": -0.491, "cohesive energy": 3.57}, "minus_measured": {"formation energy": 0.036, "cohesive energy": 0.07}, "volume_above_measured_percent": 6.6, "vCPU_hours": 0.24, "longest_run": "Our DFT code, r²SCAN single point with band energies (20 atoms, 20 k-points, bands at 12 k-points): 17 s on 4 vCPUs (Intel Xeon)"}, {"method": "r²SCAN", "program": "VASP 6.6.1", "values": {"formation energy": -0.495, "cohesive energy": 3.54}, "minus_measured": {"formation energy": 0.032, "cohesive energy": 0.04}, "volume_above_measured_percent": 6.5}, {"method": "r²SCAN", "program": "ABINIT 10.8.3", "values": {"formation energy": -0.495}, "minus_measured": {"formation energy": 0.032}, "volume_above_measured_percent": 6.5}, {"method": "r²SCAN+D3", "program": "our DFT code", "values": {"formation energy": -0.519}, "minus_measured": {"formation energy": 0.008}, "volume_above_measured_percent": 1.7, "vCPU_hours": 0.44, "longest_run": "Our DFT code, r²SCAN+D3 single point (20 atoms, 20 k-points, spin-polarised): 40 s on 4 vCPUs (Intel Xeon)"}, {"method": "r²SCAN+D4", "program": "our DFT code", "values": {"formation energy": -0.518}, "minus_measured": {"formation energy": 0.009}, "volume_above_measured_percent": 4.0, "vCPU_hours": 0.46, "longest_run": "Our DFT code, r²SCAN+D4 single point with band energies (20 atoms, 48 k-points, bands at 85 k-points): 41 s on 16 vCPUs (Intel Xeon)"}, {"method": "r²SCAN+rVV10", "program": "our DFT code", "values": {"formation energy": -0.523, "cohesive energy": 3.76}, "minus_measured": {"formation energy": 0.004, "cohesive energy": 0.26}, "volume_above_measured_percent": 1.7, "vCPU_hours": 0.41, "longest_run": "Our DFT code, r²SCAN+rVV10 single point (20 atoms, 20 k-points, spin-polarised): 17 s on 4 vCPUs (AMD EPYC)"}, {"method": "SCAN", "program": "VASP 6.6.1", "values": {"formation energy": -0.457}, "minus_measured": {"formation energy": 0.07}, "volume_above_measured_percent": 4.9}, {"method": "r²SCAN+rVV10, corrected for spin–orbit coupling", "program": "our DFT code", "structure_from": "r²SCAN+rVV10", "spin_orbit_shift_from": {"formation energy": "r²SCAN+rVV10+SOC in our DFT code", "cohesive energy": "r²SCAN+rVV10+SOC in our DFT code"}, "values": {"formation energy": -0.515}, "minus_measured": {"formation energy": 0.012}, "vCPU_hours": 0.089, "longest_run": "Our DFT code, r²SCAN+rVV10+SOC single point with band energies (20 atoms, 36 k-points, bands at 14 k-points): 20 s on 16 vCPUs (AMD EPYC)"}, {"method": "r²SCAN, corrected for spin–orbit coupling", "program": "our DFT code", "structure_from": "r²SCAN", "spin_orbit_shift_from": {"formation energy": "r²SCAN+SOC in our DFT code", "cohesive energy": "r²SCAN+SOC in our DFT code"}, "values": {"formation energy": -0.483}, "minus_measured": {"formation energy": 0.044}, "vCPU_hours": 0.062, "longest_run": "Our DFT code, r²SCAN+SOC single point with band energies (20 atoms, 16 k-points, bands at 14 k-points): 14 s on 16 vCPUs (Intel Xeon)"}], "hybrid functionals": [{"method": "B3LYP", "program": "our DFT code", "caution": "Some of these results are doubtful; see the notes after them.", "values": {"formation energy": -0.395}, "minus_measured": {"formation energy": 0.132}, "volume_above_measured_percent": 25.5, "vCPU_hours": 1.5, "longest_run": "Our DFT code, B3LYP relaxation (20 atoms, 10 k-points, 6 steps): 1.8 min on 16 vCPUs (Intel Xeon)"}, {"method": "HSE06", "program": "our DFT code", "values": {"formation energy": -0.433}, "minus_measured": {"formation energy": 0.094}, "volume_above_measured_percent": 8.4, "vCPU_hours": 0.99, "longest_run": "Our DFT code, HSE06 relaxation (20 atoms, 12 k-points, 8 steps): 62 s on 16 vCPUs (AMD EPYC)"}, {"method": "HSE06", "program": "VASP 6.6.1", "values": {"formation energy": -0.425}, "minus_measured": {"formation energy": 0.102}, "volume_above_measured_percent": 8.3}, {"method": "HSE06+D3", "program": "our DFT code", "values": {"formation energy": -0.523}, "minus_measured": {"formation energy": 0.004}, "volume_above_measured_percent": -4.5, "vCPU_hours": 1.6, "longest_run": "Our DFT code, HSE06+D3 relaxation (20 atoms, 24 k-points, 8 steps): 1.9 min on 32 vCPUs (Intel Xeon)"}, {"method": "HSEsol", "program": "our DFT code", "values": {"formation energy": -0.46}, "minus_measured": {"formation energy": 0.067}, "volume_above_measured_percent": -0.3, "vCPU_hours": 3.0, "longest_run": "Our DFT code, HSEsol relaxation (20 atoms, 12 k-points, 8 steps): 7.6 min on 16 vCPUs (AMD EPYC)"}, {"method": "PBE0", "program": "our DFT code", "values": {"formation energy": -0.437}, "minus_measured": {"formation energy": 0.09}, "volume_above_measured_percent": 8.1, "vCPU_hours": 0.97, "longest_run": "Our DFT code, PBE0 relaxation (20 atoms, 12 k-points, 8 steps): 77 s on 16 vCPUs (AMD EPYC)"}, {"method": "r²SCAN0", "program": "our DFT code", "values": {"formation energy": -0.478}, "minus_measured": {"formation energy": 0.049}, "volume_above_measured_percent": 6.6, "vCPU_hours": 1.1, "longest_run": "Our DFT code, r²SCAN0 relaxation (20 atoms, 12 k-points, 7 steps): 2.2 min on 16 vCPUs (Intel Xeon)"}, {"method": "r²SCANh", "program": "our DFT code", "values": {"formation energy": -0.486}, "minus_measured": {"formation energy": 0.041}, "volume_above_measured_percent": 6.6, "vCPU_hours": 0.75, "longest_run": "Our DFT code, r²SCANh relaxation (20 atoms, 12 k-points, 6 steps): 55 s on 16 vCPUs (AMD EPYC)"}, {"method": "HSE06, corrected for spin–orbit coupling", "program": "our DFT code", "structure_from": "HSE06", "spin_orbit_shift_from": {"formation energy": "r²SCAN+SOC in our DFT code"}, "values": {"formation energy": -0.425}, "minus_measured": {"formation energy": 0.102}, "vCPU_hours": 0.84, "longest_run": "Our DFT code, HSE06+SOC single point with band energies (20 atoms, 10 k-points, bands at 2 k-points): 80 s on 32 vCPUs (AMD EPYC)"}], "the RPA": [{"method": "RPA", "program": "VASP 6.6.1", "structure_from": "r²SCAN+rVV10", "qualified_as": {"formation energy": "from white Sn"}, "uncertainty_of_the_calculation": {"formation energy": 0.03, "cohesive energy": 0.06}, "notes": ["The RPA's orbitals, r²SCAN's and not PBEsol's, were chosen here partly because they matched measured energies and volumes slightly better, in tests that may have included this crystal."], "values": {"formation energy": -0.55, "cohesive energy": 3.5}, "minus_measured": {"formation energy": -0.02, "cohesive energy": 0.0}}], "quantum Monte Carlo and coupled clusters": [{"method": "diffusion Monte Carlo", "program": "QMCPACK 4.4.0; Quantum ESPRESSO 7.5", "structure_from": "r²SCAN+rVV10", "uncertainty_of_the_calculation": {"cohesive energy": 0.07}, "notes": ["In our tests, compounds of Ga, Ge, In, Sn, Pb and Bi, whose pseudopotentials have the outer d shell in the core, were bound from 0.5 eV too strongly to 1.2 too weakly for each such atom, so the cohesive energy of Sn₂S₃ may be off by up to 0.48 eV per atom, beyond its error.", "Spin–orbit coupling, which is left out, lowers the free atoms by about 0.14 eV per atom, by measured or calculated levels, so the cohesive energy of Sn₂S₃ is too high by up to about that much, here and in a functional alike."], "values": {"cohesive energy": 3.64}, "minus_measured": {"cohesive energy": 0.14}}]}, "without_a_value": [{"methods": ["AM05 in VASP"], "why": "It ran, and gave no value of this that we count. Its report says: Elemental S couldn't be calculated in AM05, so there is no formation energy."}, {"methods": ["revTPSS in VASP"], "why": "Our set-up doesn't run it."}, {"methods": ["r²SCAN-L in VASP"], "why": "Our set-up doesn't run it."}, {"methods": ["AFQMC on cohesion"], "why": "Our set-up doesn't run it: Its cell has over 96 electrons to be walked, which is too many for the memory that a run is given here, in the larger basis that a cohesive energy needs."}], "notes_on_the_results": {"notes_on_several_methods": [{"methods": ["BLYP", "revPBE", "RPBE", "B3LYP"], "note": "Its relaxation moved far from the starting structure, so its bonding may differ from the real crystal's."}, {"methods": ["BLYP", "revPBE", "RPBE", "B3LYP"], "note": "Its layers, chains or molecules are all but unbound in this functional, so its volume probably depends on where the relaxation stopped."}]}}